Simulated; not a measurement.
{"formula": "FeSe2", "space_group": "Pnnm", "property": "heat capacity and entropy", "units": {"heat capacity": "J/(K·mol of atoms)", "standard entropy": "J/(K·mol of atoms)"}, "notes": ["A measured heat capacity is at constant pressure, and so tends to lie above one at constant volume. It also includes any share of the spins and of the conduction electrons.", "A measured entropy includes any share of the spins and of the conduction electrons, and what expansion adds, which a value at a fixed volume leaves out.", "The starting structure is a measured one from the Crystallography Open Database, with 6 atoms in the primitive cell.", "A method without structure_from relaxed the crystal itself. Its time sums all of its runs on this crystal, with any search of magnetic orders. A method with structure_from starts from that ground state, whose runs its time leaves out, and so does one with relaxed_again_from, which then relaxes the crystal by its own method. Runs on elements and free atoms, which many crystals share, are mostly left out too. Machines differ, so like runs' times can differ severalfold. K-points are counted before symmetry."], "measured": [{"quantity": "heat capacity", "value": 24.3, "conditions": "at 298 K", "source": "quoted by Matulová et al., International Journal of Molecular Sciences, 2022"}, {"quantity": "standard entropy", "value": 28.97, "conditions": "at 298 K, from published data", "source": "assessed by Robie and Hemingway, U.S. Geological Survey Bulletin 2131, 1995"}], "calculated": {"learned potentials": [{"method": "PET-MAD, quasi-harmonic to first order, at constant pressure, on a structure that the potential relaxed and DFT didn't, at 300 K", "program": "the learned potential PET-MAD", "relaxed_again_from": "r²SCAN", "calculation": "quasi-harmonic phonons in a learned potential", "values": {"heat capacity": 23.1}, "minus_measured": {"heat capacity": -1.2}, "vCPU_hours": 0.24, "longest_run": "The learned potential PET-MAD, relaxation, and quasi-harmonic phonons in supercells (6-atom unit cell): 3.2 min on 4 vCPUs (AMD EPYC)"}, {"method": "PET-OMAD, quasi-harmonic to first order, at constant pressure, on a structure that the potential relaxed and DFT didn't, at 300 K", "program": "the learned potential PET-OMAD", "relaxed_again_from": "r²SCAN", "calculation": "quasi-harmonic phonons in a learned potential", "values": {"heat capacity": 23.0}, "minus_measured": {"heat capacity": -1.3}, "vCPU_hours": 0.19, "longest_run": "The learned potential PET-OMAD, relaxation, and quasi-harmonic phonons in supercells (6-atom unit cell): 2.7 min on 4 vCPUs (AMD EPYC)"}, {"method": "PET-OMat, quasi-harmonic to first order, at constant pressure, on a structure that the potential relaxed and DFT didn't, at 300 K", "program": "the learned potential PET-OMat", "relaxed_again_from": "r²SCAN", "calculation": "quasi-harmonic phonons in a learned potential", "values": {"heat capacity": 23.2}, "minus_measured": {"heat capacity": -1.1}, "vCPU_hours": 0.2, "longest_run": "The learned potential PET-OMat, relaxation, and quasi-harmonic phonons in supercells (6-atom unit cell): 2.7 min on 4 vCPUs (AMD EPYC)"}], "GGAs": [{"method": "PBEsol, quasi-harmonic to first order, at constant pressure, with the electrons' part, if any, at 300 K, on the crystal relaxed again in that", "program": "The DFT code; the learned potential PET-OMAD; the learned potential PET-MAD; the learned potential PET-OMat", "relaxed_again_from": "r²SCAN", "calculation": "quasi-harmonic phonons", "notes": ["Learned potentials only chose its wavevectors and screened its stability."], "values": {"heat capacity": 22.8}, "minus_measured": {"heat capacity": -1.5}, "vCPU_hours": 2.4, "longest_run": "PBEsol single point (12 atoms, 288 k-points): 33 s on 16 vCPUs (AMD EPYC)"}], "meta-GGAs": [{"method": "r²SCAN, quasi-harmonic to first order, at constant pressure, with the electrons' part, if any, at 300 K", "program": "The DFT code; the learned potential PET-OMAD; the learned potential PET-MAD; the learned potential PET-OMat", "structure_from": "r²SCAN", "calculation": "quasi-harmonic phonons", "notes": ["Learned potentials only chose its wavevectors and screened its stability."], "values": {"heat capacity": 22.9}, "minus_measured": {"heat capacity": -1.4}, "vCPU_hours": 5.1, "longest_run": "r²SCAN single point (12 atoms, 288 k-points): 68 s on 16 vCPUs (Intel Xeon)"}]}}